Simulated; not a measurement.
{"formula": "BaGa2Ge2O8", "space_group": "P2_1/c", "property": "cell", "units": {"volume": "Å³ per atom", "a": "Å", "b": "Å", "c": "Å", "β": "degrees"}, "notes": ["The measured volume is a single paper's, mostly at room temperature, and other papers' can differ from it by 1 or 2%.", "A calculated cell leaves out zero-point and thermal expansion, unless its method names them.", "The starting structure is a measured one from the Crystallography Open Database, with 52 atoms in the primitive cell.", "The measured cell has been carried to the calculated one's setting, which needn't be its paper's.", "A method without structure_from relaxed the crystal itself. Its time sums all of its runs on this crystal, with any search of magnetic orders. A method with structure_from starts from that ground state, whose runs its time leaves out, and so does one with relaxed_again_from, which then relaxes the crystal by its own method. Runs on elements and free atoms, which many crystals share, are mostly left out too. Machines differ, so like runs' times can differ severalfold. K-points are counted before symmetry."], "measured": [{"quantity": "volume", "value": 15.61, "conditions": "at an unlisted temperature", "source": "Calleri and Gazzoni, Acta Crystallographica B 32, 1196, 1976; COD 2106905"}, {"quantity": "a", "value": 8.77, "conditions": "at an unlisted temperature", "source": "Calleri and Gazzoni, Acta Crystallographica B 32, 1196, 1976; COD 2106905"}, {"quantity": "b", "value": 9.903, "conditions": "at an unlisted temperature", "source": "Calleri and Gazzoni, Acta Crystallographica B 32, 1196, 1976; COD 2106905"}, {"quantity": "c", "value": 9.349, "conditions": "at an unlisted temperature", "source": "Calleri and Gazzoni, Acta Crystallographica B 32, 1196, 1976; COD 2106905"}, {"quantity": "β", "value": 90.36, "conditions": "at an unlisted temperature", "source": "Calleri and Gazzoni, Acta Crystallographica B 32, 1196, 1976; COD 2106905"}], "calculated": {"the local density approximation": [{"method": "LDA", "program": "dft", "values": {"volume": 15.13, "a": 8.65, "b": 9.822, "c": 9.26, "β": 90.39}, "minus_measured": {"volume": -0.48, "a": -0.12, "b": -0.081, "c": -0.089, "β": 0.03}, "volume_above_measured_percent": -3.1, "vCPU_hours": 0.97, "longest_run": "LDA single point with band energies (52 atoms, 16 k-points, bands at 59 k-points): 86 s on 16 vCPUs (Intel Xeon)"}], "GGAs": [{"method": "BLYP", "program": "dft", "values": {"volume": 16.88, "a": 8.964, "b": 10.174, "c": 9.627, "β": 90.4}, "minus_measured": {"volume": 1.27, "a": 0.194, "b": 0.271, "c": 0.278, "β": 0.04}, "volume_above_measured_percent": 8.1, "vCPU_hours": 1.1, "longest_run": "BLYP single point with band energies (52 atoms, 16 k-points, bands at 20 k-points): 61 s on 16 vCPUs (Intel Xeon)"}, {"method": "PBE", "program": "dft", "values": {"volume": 16.36, "a": 8.869, "b": 10.076, "c": 9.519, "β": 90.37}, "minus_measured": {"volume": 0.75, "a": 0.099, "b": 0.173, "c": 0.17, "β": 0.01}, "volume_above_measured_percent": 4.8, "vCPU_hours": 1.0, "longest_run": "PBE single point (52 atoms, 54 k-points): 53 s on 16 vCPUs (Intel Xeon)"}, {"method": "PBEsol", "program": "dft", "values": {"volume": 15.69, "a": 8.745, "b": 9.942, "c": 9.387, "β": 90.38}, "minus_measured": {"volume": 0.08, "a": -0.025, "b": 0.039, "c": 0.038, "β": 0.02}, "volume_above_measured_percent": 0.5, "vCPU_hours": 0.65, "longest_run": "PBEsol single point with band energies (52 atoms, 16 k-points, bands at 59 k-points): 40 s on 16 vCPUs (Intel Xeon)"}, {"method": "revPBE", "program": "dft", "values": {"volume": 16.82, "a": 8.951, "b": 10.16, "c": 9.62, "β": 90.37}, "minus_measured": {"volume": 1.21, "a": 0.181, "b": 0.257, "c": 0.271, "β": 0.01}, "volume_above_measured_percent": 7.7, "vCPU_hours": 1.0, "longest_run": "revPBE single point with band energies (52 atoms, 16 k-points, bands at 59 k-points): 81 s on 16 vCPUs (Intel Xeon)"}, {"method": "RPBE", "program": "dft", "values": {"volume": 16.98, "a": 8.979, "b": 10.188, "c": 9.65, "β": 90.36}, "minus_measured": {"volume": 1.37, "a": 0.209, "b": 0.285, "c": 0.301, "β": 0.0}, "volume_above_measured_percent": 8.7, "vCPU_hours": 0.83, "longest_run": "RPBE single point with band energies (52 atoms, 16 k-points, bands at 59 k-points): 91 s on 16 vCPUs (Intel Xeon)"}], "GGAs with dispersion forces": [{"method": "PBE+D3", "program": "dft", "values": {"volume": 15.94, "a": 8.847, "b": 10.006, "c": 9.362, "β": 90.34}, "minus_measured": {"volume": 0.33, "a": 0.077, "b": 0.103, "c": 0.013, "β": -0.02}, "volume_above_measured_percent": 2.1, "vCPU_hours": 0.73, "longest_run": "PBE+D3 single point with band energies (52 atoms, 16 k-points, bands at 59 k-points): 68 s on 16 vCPUs (Intel Xeon)"}, {"method": "revPBE+D3", "program": "dft", "values": {"volume": 15.9, "a": 8.941, "b": 10.014, "c": 9.236, "β": 90.19}, "minus_measured": {"volume": 0.29, "a": 0.171, "b": 0.111, "c": -0.113, "β": -0.17}, "volume_above_measured_percent": 1.8, "vCPU_hours": 0.52, "longest_run": "revPBE+D3 single point with band energies (52 atoms, 16 k-points, bands at 59 k-points): 35 s on 16 vCPUs (AMD EPYC)"}], "meta-GGAs": [{"method": "r²SCAN", "program": "dft", "values": {"volume": 15.78, "a": 8.794, "b": 9.954, "c": 9.372, "β": 90.32}, "minus_measured": {"volume": 0.17, "a": 0.024, "b": 0.051, "c": 0.023, "β": -0.04}, "volume_above_measured_percent": 1.0, "vCPU_hours": 1.3, "longest_run": "r²SCAN single point with band energies (52 atoms, 16 k-points, bands at 59 k-points): 2.5 min on 16 vCPUs (Intel Xeon)"}, {"method": "r²SCAN+D3", "program": "dft", "values": {"volume": 15.57, "a": 8.796, "b": 9.919, "c": 9.282, "β": 90.28}, "minus_measured": {"volume": -0.04, "a": 0.026, "b": 0.016, "c": -0.067, "β": -0.08}, "volume_above_measured_percent": -0.3, "vCPU_hours": 0.81, "longest_run": "r²SCAN+D3 single point with band energies (52 atoms, 16 k-points, bands at 59 k-points): 42 s on 16 vCPUs (AMD EPYC)"}, {"method": "r²SCAN+D4", "program": "dft", "values": {"volume": 15.58, "a": 8.794, "b": 9.92, "c": 9.287, "β": 90.28}, "minus_measured": {"volume": -0.03, "a": 0.024, "b": 0.017, "c": -0.062, "β": -0.08}, "volume_above_measured_percent": -0.2, "vCPU_hours": 0.97, "longest_run": "r²SCAN+D4 single point (52 atoms, 54 k-points): 56 s on 16 vCPUs (Intel Xeon)"}, {"method": "r²SCAN+rVV10", "program": "dft", "values": {"volume": 15.45, "a": 8.829, "b": 9.895, "c": 9.198, "β": 90.21}, "minus_measured": {"volume": -0.16, "a": 0.059, "b": -0.008, "c": -0.151, "β": -0.15}, "volume_above_measured_percent": -1.0, "vCPU_hours": 0.82, "longest_run": "r²SCAN+rVV10 single point (52 atoms, 54 k-points): 53 s on 16 vCPUs (Intel Xeon)"}], "hybrid functionals": [{"method": "B3LYP", "program": "dft", "values": {"volume": 16.34, "a": 8.878, "b": 10.056, "c": 9.52, "β": 90.38}, "minus_measured": {"volume": 0.73, "a": 0.108, "b": 0.153, "c": 0.171, "β": 0.02}, "volume_above_measured_percent": 4.7, "vCPU_hours": 1.8, "longest_run": "B3LYP relaxation (52 atoms, 4 k-points, 6 steps): 69 s on 32 vCPUs (Intel Xeon)"}, {"method": "HSE06", "program": "dft", "values": {"volume": 15.9, "a": 8.797, "b": 9.971, "c": 9.425, "β": 90.41}, "minus_measured": {"volume": 0.29, "a": 0.027, "b": 0.068, "c": 0.076, "β": 0.05}, "volume_above_measured_percent": 1.8, "vCPU_hours": 2.1, "longest_run": "HSE06 single point with band energies (52 atoms, 8 k-points, bands at 1 k-point): 78 s on 32 vCPUs (Intel Xeon)"}, {"method": "HSE06+D3", "program": "dft", "values": {"volume": 15.43, "a": 8.762, "b": 9.892, "c": 9.257, "β": 90.35}, "minus_measured": {"volume": -0.18, "a": -0.008, "b": -0.011, "c": -0.092, "β": -0.01}, "volume_above_measured_percent": -1.2, "vCPU_hours": 1.7, "longest_run": "HSE06+D3 relaxation (52 atoms, 4 k-points, 5 steps): 63 s on 32 vCPUs (Intel Xeon)"}, {"method": "HSEsol", "program": "dft", "values": {"volume": 15.45, "a": 8.714, "b": 9.875, "c": 9.336, "β": 90.38}, "minus_measured": {"volume": -0.16, "a": -0.056, "b": -0.028, "c": -0.013, "β": 0.02}, "volume_above_measured_percent": -1.1, "vCPU_hours": 8.6, "longest_run": "HSEsol relaxation (52 atoms, 4 k-points, 6 steps): 12 min on 32 vCPUs (Intel Xeon)"}, {"method": "PBE0", "program": "dft", "values": {"volume": 15.88, "a": 8.794, "b": 9.968, "c": 9.423, "β": 90.4}, "minus_measured": {"volume": 0.27, "a": 0.024, "b": 0.065, "c": 0.074, "β": 0.04}, "volume_above_measured_percent": 1.7, "vCPU_hours": 2.1, "longest_run": "r²SCAN single point with band energies (52 atoms, 16 k-points, bands at 59 k-points): 96 s on 16 vCPUs (Intel Xeon)"}, {"method": "r²SCAN0", "program": "dft", "values": {"volume": 15.57, "a": 8.753, "b": 9.901, "c": 9.343, "β": 90.35}, "minus_measured": {"volume": -0.04, "a": -0.017, "b": -0.002, "c": -0.006, "β": -0.01}, "volume_above_measured_percent": -0.3, "vCPU_hours": 1.7, "longest_run": "r²SCAN single point with band energies (52 atoms, 16 k-points, bands at 59 k-points): 52 s on 16 vCPUs (Intel Xeon)"}, {"method": "r²SCANh", "program": "dft", "values": {"volume": 15.69, "a": 8.784, "b": 9.927, "c": 9.354, "β": 90.34}, "minus_measured": {"volume": 0.08, "a": 0.014, "b": 0.024, "c": 0.005, "β": -0.02}, "volume_above_measured_percent": 0.5, "vCPU_hours": 1.5, "longest_run": "r²SCAN single point with band energies (52 atoms, 16 k-points, bands at 59 k-points): 75 s on 16 vCPUs (Intel Xeon)"}]}}